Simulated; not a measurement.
{"formula": "NbMn2", "space_group": "P6_3/mmc", "property": "magnetic order and moments", "units": {}, "notes": ["The starting structure is a calculated one from the Materials Project, with 12 atoms in the primitive cell.", "Each ground state has the lowest of a few collinear magnetic orders, which needn't be the real crystal's.", "A method without structure_from relaxed the crystal itself. Its time sums all of its runs on this crystal, with any search of magnetic orders. A method with structure_from starts from that ground state, whose runs its time leaves out, and so does one with relaxed_again_from, which then relaxes the crystal by its own method. Runs on elements and free atoms, which many crystals share, are mostly left out too. Machines differ, so like runs' times can differ severalfold. K-points are counted before symmetry."], "caution": "Some of these results are doubtful; see the notes after them.", "measured": [{"quantity": "magnetic order", "value": "none", "conditions": "down to 3 K, from the magnetic susceptibility, on a polycrystal", "source": "Yan et al., Journal of Alloys and Compounds, 2021"}], "calculated": {"the local density approximation": [{"method": "LDA, among collinear orders", "program": "our DFT code", "values": {"magnetic order": "none"}, "vCPU_hours": 3.6, "longest_run": "Our DFT code, LDA single point (12 atoms, 245 k-points, spin-polarised, light settings): 6.2 min on 16 vCPUs (Intel Xeon)"}], "GGAs": [{"method": "AM05, among collinear orders", "program": "VASP 6.6.1", "values": {"magnetic order": "none"}}, {"method": "BLYP, among collinear orders", "program": "our DFT code", "values": {"magnetic order": "antiferromagnetic"}, "vCPU_hours": 13, "longest_run": "Our DFT code, BLYP single point (12 atoms, 245 k-points, spin-polarised, light settings): 9.8 min on 16 vCPUs (Intel Xeon)"}, {"method": "PBE, among collinear orders", "program": "VASP 6.6.1", "values": {"magnetic order": "antiferromagnetic"}}, {"method": "PBE, among collinear orders", "program": "our DFT code", "values": {"magnetic order": "antiferromagnetic"}, "vCPU_hours": 12, "longest_run": "Our DFT code, PBE single point (12 atoms, 320 k-points, spin-polarised, light settings): 3.2 min on 16 vCPUs (AMD EPYC)"}, {"method": "PBEsol, among collinear orders", "program": "our DFT code", "qualified_as": {"magnetic order": "undecided"}, "values": {"magnetic order": "antiferromagnetic"}, "vCPU_hours": 5.2, "longest_run": "Our DFT code, PBEsol relaxation (24 atoms, 378 k-points, spin-polarised, 7 steps): 4.0 min on 16 vCPUs (Intel Xeon)"}, {"method": "PBEsol, among collinear orders", "program": "VASP 6.6.1", "values": {"magnetic order": "none"}}, {"method": "revPBE, among collinear orders", "program": "our DFT code", "values": {"magnetic order": "antiferromagnetic"}, "vCPU_hours": 16, "longest_run": "Our DFT code, revPBE single point (12 atoms, 320 k-points, spin-polarised, light settings): 22 min on 4 vCPUs (Intel Xeon)"}, {"method": "RPBE, among collinear orders", "program": "our DFT code", "values": {"magnetic order": "antiferromagnetic"}, "vCPU_hours": 12, "longest_run": "Our DFT code, RPBE single point (12 atoms, 320 k-points, spin-polarised, light settings): 6.2 min on 4 vCPUs (Intel Xeon)"}], "GGAs with dispersion forces": [{"method": "BEEF-vdW, among collinear orders", "program": "VASP 6.6.1", "values": {"magnetic order": "antiferromagnetic"}}, {"method": "optB86b-vdW, among collinear orders", "program": "VASP 6.6.1", "qualified_as": {"magnetic order": "undecided"}, "values": {"magnetic order": "antiferromagnetic"}}, {"method": "optB88-vdW, among collinear orders", "program": "VASP 6.6.1", "values": {"magnetic order": "antiferromagnetic"}}, {"method": "PBE+D3, among collinear orders", "program": "our DFT code", "values": {"magnetic order": "antiferromagnetic"}, "vCPU_hours": 4.7, "longest_run": "Our DFT code, PBE+D3 single point (12 atoms, 245 k-points, spin-polarised, light settings): 3.3 min on 16 vCPUs (AMD EPYC)"}, {"method": "rev-vdW-DF2, among collinear orders", "program": "VASP 6.6.1", "qualified_as": {"magnetic order": "undecided"}, "values": {"magnetic order": "antiferromagnetic"}}, {"method": "revPBE+D3, among collinear orders", "program": "our DFT code", "values": {"magnetic order": "antiferromagnetic"}, "vCPU_hours": 4.8, "longest_run": "Our DFT code, revPBE+D3 single point (12 atoms, 320 k-points, spin-polarised, light settings): 1.9 min on 4 vCPUs (Intel Xeon)"}, {"method": "rVV10, among collinear orders", "program": "VASP 6.6.1", "values": {"magnetic order": "antiferromagnetic"}}, {"method": "vdW-DF-cx, among collinear orders", "program": "VASP 6.6.1", "qualified_as": {"magnetic order": "undecided"}, "values": {"magnetic order": "antiferromagnetic"}}, {"method": "vdW-DF2, among collinear orders", "program": "VASP 6.6.1", "values": {"magnetic order": "antiferromagnetic"}}, {"method": "vdW-DF3-opt2, among collinear orders", "program": "VASP 6.6.1", "qualified_as": {"magnetic order": "undecided"}, "values": {"magnetic order": "antiferromagnetic"}}], "meta-GGAs": [{"method": "LAK, among collinear orders", "program": "VASP 6.6.1", "qualified_as": {"magnetic order": "its energy against the other sort of order wasn't established"}, "values": {"magnetic order": "antiferromagnetic"}}, {"method": "MS2, among collinear orders", "program": "VASP 6.6.1", "notes": ["In our tests on magnetic metals, MS2's runs in VASP on one structure settled in states up to 0.17 eV per atom apart."], "values": {"magnetic order": "ferrimagnetic"}}, {"method": "r²SCAN+D3, among collinear orders", "program": "our DFT code", "qualified_as": {"magnetic order": "its energy against the other sort of order wasn't established"}, "notes": ["In our tests, without D3, r²SCAN made most magnetic metals' net moments too large, a few by over half. A weak moment can be several times too large, and even a large one may not be real."], "caution": "Some of these results are doubtful; see the notes after them.", "values": {"magnetic order": "antiferromagnetic"}, "vCPU_hours": 7.6, "longest_run": "Our DFT code, r²SCAN+D3 relaxation (12 atoms, 320 k-points, spin-polarised, 11 steps): 7.6 min on 16 vCPUs (Intel Xeon)"}, {"method": "r²SCAN+D4, among collinear orders", "program": "our DFT code", "qualified_as": {"magnetic order": "its energy against the other sort of order wasn't established"}, "notes": ["In our tests, without D4, r²SCAN made most magnetic metals' net moments too large, a few by over half. A weak moment can be several times too large, and even a large one may not be real."], "caution": "Some of these results are doubtful; see the notes after them.", "values": {"magnetic order": "antiferromagnetic"}, "vCPU_hours": 6.8, "longest_run": "Our DFT code, r²SCAN+D4 relaxation (12 atoms, 320 k-points, spin-polarised, 11 steps): 7.9 min on 16 vCPUs (AMD EPYC)"}, {"method": "r²SCAN+rVV10, among collinear orders", "program": "our DFT code", "qualified_as": {"magnetic order": "its energy against the other sort of order wasn't established"}, "notes": ["In our tests, without rVV10, r²SCAN made most magnetic metals' net moments too large, a few by over half. A weak moment can be several times too large, and even a large one may not be real."], "caution": "Some of these results are doubtful; see the notes after them.", "values": {"magnetic order": "antiferromagnetic"}, "vCPU_hours": 7.7, "longest_run": "Our DFT code, r²SCAN+rVV10 relaxation (12 atoms, 320 k-points, spin-polarised, 11 steps): 8.3 min on 16 vCPUs (Intel Xeon)"}, {"method": "r²SCAN, among collinear orders", "program": "our DFT code", "qualified_as": {"magnetic order": "its energy against the other sort of order wasn't established"}, "notes": ["In our tests r²SCAN made most magnetic metals' net moments too large, a few by over half. A weak moment can be several times too large, and even a large one may not be real."], "caution": "Some of these results are doubtful; see the notes after them.", "values": {"magnetic order": "antiferromagnetic"}, "vCPU_hours": 7.1, "longest_run": "Our DFT code, r²SCAN relaxation (12 atoms, 320 k-points, spin-polarised, 12 steps): 9.3 min on 16 vCPUs (AMD EPYC)"}, {"method": "r²SCAN, among collinear orders", "program": "VASP 6.6.1", "qualified_as": {"magnetic order": "its energy against the other sort of order wasn't established"}, "notes": ["In our tests r²SCAN made most magnetic metals' net moments too large, a few by over half. A weak moment can be several times too large, and even a large one may not be real."], "caution": "Some of these results are doubtful; see the notes after them.", "values": {"magnetic order": "antiferromagnetic"}}, {"method": "SCAN, among collinear orders", "program": "VASP 6.6.1", "qualified_as": {"magnetic order": "its energy against the other sort of order wasn't established"}, "values": {"magnetic order": "antiferromagnetic"}, "notes_on_the_results": {"notes": ["By our own fit to the orders' energies, the Mn2–Mn2 pairs at 2.42 Å favour opposed spins, yet this order has 1/3 of them parallel. So a non-collinear order, which this search leaves out, may be lower."]}}], "hybrid functionals": [{"method": "B3LYP, among a few collinear orders from r²SCAN's search", "program": "our DFT code", "qualified_as": {"magnetic order": "its energy against the other sort of order wasn't established"}, "values": {"magnetic order": "ferrimagnetic"}, "vCPU_hours": 58, "longest_run": "Our DFT code, B3LYP relaxation (24 atoms, 54 k-points, spin-polarised, 7 steps): 60 min on 32 vCPUs (AMD EPYC)", "notes_on_the_results": {"notes": ["Its relaxed structure has space group Cmcm, to within 0.1 Å."]}}, {"method": "HSE06+D3, among a few collinear orders from r²SCAN's search", "program": "our DFT code", "qualified_as": {"magnetic order": "its energy against the other sort of order wasn't established"}, "values": {"magnetic order": "antiferromagnetic"}, "vCPU_hours": 31, "longest_run": "Our DFT code, HSE06+D3 relaxation (24 atoms, 54 k-points, spin-polarised, 6 steps): 29 min on 32 vCPUs (AMD EPYC)"}, {"method": "HSE06, among a few collinear orders from r²SCAN's search", "program": "our DFT code", "qualified_as": {"magnetic order": "its energy against the other sort of order wasn't established"}, "values": {"magnetic order": "antiferromagnetic"}, "vCPU_hours": 34, "longest_run": "Our DFT code, HSE06 relaxation (24 atoms, 54 k-points, spin-polarised, 7 steps): 35 min on 32 vCPUs (AMD EPYC)"}, {"method": "HSEsol, among a few collinear orders from r²SCAN's search", "program": "our DFT code", "qualified_as": {"magnetic order": "its energy against the other sort of order wasn't established"}, "values": {"magnetic order": "antiferromagnetic"}, "vCPU_hours": 27, "longest_run": "Our DFT code, HSEsol relaxation (24 atoms, 54 k-points, spin-polarised, 6 steps): 24 min on 32 vCPUs (AMD EPYC)"}, {"method": "PBE0, among a few collinear orders from r²SCAN's search", "program": "our DFT code", "qualified_as": {"magnetic order": "its energy against the other sort of order wasn't established"}, "values": {"magnetic order": "antiferromagnetic"}, "vCPU_hours": 59, "longest_run": "Our DFT code, PBE0 relaxation (24 atoms, 54 k-points, spin-polarised, 9 steps): 69 min on 32 vCPUs (AMD EPYC)"}, {"method": "r²SCAN0, among a few collinear orders from r²SCAN's search", "program": "our DFT code", "qualified_as": {"magnetic order": "its energy against the other sort of order wasn't established"}, "values": {"magnetic order": "antiferromagnetic"}, "vCPU_hours": 89, "longest_run": "Our DFT code, r²SCAN0 relaxation (24 atoms, 54 k-points, spin-polarised, 7 steps): 80 min on 32 vCPUs (AMD EPYC)"}, {"method": "r²SCANh, among a few collinear orders from r²SCAN's search", "program": "our DFT code", "qualified_as": {"magnetic order": "its energy against the other sort of order wasn't established"}, "values": {"magnetic order": "antiferromagnetic"}, "vCPU_hours": 33, "longest_run": "Our DFT code, r²SCANh relaxation (24 atoms, 54 k-points, spin-polarised, 6 steps): 28 min on 32 vCPUs (AMD EPYC)"}]}, "without_a_value": [{"methods": ["r²SCAN in ABINIT", "OFR2 in VASP"], "why": "It gave no result. The electrons did not reach self-consistency."}, {"methods": ["PBE+U in our DFT code"], "why": "Our set-up doesn't run it: PBE+U's Hubbard U and elements' energies were fitted to oxides, and don't hold in an alloy."}, {"methods": ["revTPSS in VASP"], "why": "It gave no result. It was stopped before it finished."}, {"methods": ["r²SCAN-L in VASP"], "why": "Our set-up doesn't run it."}], "notes_on_the_results": {"notes_on_several_methods": [{"methods": ["LAK, among collinear orders", "HSE06+D3, among a few collinear orders from r²SCAN's search", "HSE06, among a few collinear orders from r²SCAN's search", "HSEsol, among a few collinear orders from r²SCAN's search", "PBE0, among a few collinear orders from r²SCAN's search", "r²SCAN0, among a few collinear orders from r²SCAN's search", "r²SCANh, among a few collinear orders from r²SCAN's search"], "note": "Its relaxed structure has space group Cmcm."}, {"methods": ["r²SCAN+D3, among collinear orders", "r²SCAN+D4, among collinear orders", "r²SCAN+rVV10, among collinear orders", "r²SCAN, among collinear orders"], "note": "By our own fit to the orders' energies, the couplings compete. So a non-collinear order, which this search leaves out, may be lower."}]}}